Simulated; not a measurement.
{"formula": "Bi2S3", "space_group": "Pnma", "property": "heat capacity and entropy", "units": {"heat capacity": "J/(K·mol of atoms)", "standard entropy": "J/(K·mol of atoms)"}, "notes": ["A measured heat capacity is at constant pressure, and so tends to lie above one at constant volume. It also includes any share of the spins and of the conduction electrons.", "A measured entropy includes any share of the spins and of the conduction electrons, and what expansion adds, which a value at a fixed volume leaves out.", "The starting structure is a measured one from the Crystallography Open Database, with 20 atoms in the primitive cell.", "A method without structure_from relaxed the crystal itself. Its time sums all of its runs on this crystal, with any search of magnetic orders. A method with structure_from starts from that ground state, whose runs its time leaves out, and so does one with relaxed_again_from, which then relaxes the crystal by its own method. Runs on elements and free atoms, which many crystals share, are mostly left out too. Machines differ, so like runs' times can differ severalfold. K-points are counted before symmetry."], "measured": [{"quantity": "heat capacity", "value": 24.44, "conditions": "at 298 K", "source": "quoted by the CRC Handbook of Chemistry and Physics, 2000"}, {"quantity": "standard entropy", "value": 40.08, "conditions": "at 298 K", "source": "quoted by the CRC Handbook of Chemistry and Physics, 2000"}], "calculated": {"learned potentials": [{"method": "PET-MAD", "program": "the learned potential PET-MAD", "relaxed_again_from": "r²SCAN+rVV10", "calculation": "harmonic phonons in a learned potential", "qualified_as": {"heat capacity": "harmonic, at constant volume, on a structure that the potential relaxed and DFT didn't, at 298 K", "standard entropy": "harmonic, on a structure that the potential relaxed and DFT didn't, at 298 K"}, "notes": ["PET-MAD learned no dispersion forces, so the low modes that move whole layers, chains or molecules are unsure."], "values": {"heat capacity": 23.6, "standard entropy": 39.1}, "minus_measured": {"heat capacity": -0.8, "standard entropy": -1.0}, "vCPU_hours": 0.076, "longest_run": "phonopy, phonon spectrum and thermal properties from given force constants (20 atoms): 2 s on 4 vCPUs (AMD EPYC)"}, {"method": "PET-OMAD", "program": "the learned potential PET-OMAD", "relaxed_again_from": "r²SCAN+rVV10", "calculation": "harmonic phonons in a learned potential", "qualified_as": {"heat capacity": "harmonic, at constant volume, on a structure that the potential relaxed and DFT didn't, at 298 K", "standard entropy": "harmonic, on a structure that the potential relaxed and DFT didn't, at 298 K"}, "notes": ["PET-OMAD learned no dispersion forces, so the low modes that move whole layers, chains or molecules are unsure."], "values": {"heat capacity": 23.6, "standard entropy": 38.9}, "minus_measured": {"heat capacity": -0.8, "standard entropy": -1.2}, "vCPU_hours": 0.056, "longest_run": "phonopy, phonon spectrum and thermal properties from given force constants (20 atoms): 2 s on 4 vCPUs (AMD EPYC)"}], "GGAs": [{"method": "PBEsol", "program": "dft", "relaxed_again_from": "r²SCAN+rVV10", "calculation": "harmonic phonons", "qualified_as": {"heat capacity": "harmonic, at constant volume, at 298 K, on the crystal relaxed again in that", "standard entropy": "harmonic, at 298 K, on the crystal relaxed again in that"}, "values": {"heat capacity": 23.6, "standard entropy": 38.4}, "minus_measured": {"heat capacity": -0.8, "standard entropy": -1.7}, "vCPU_hours": 16, "longest_run": "PBEsol DFPT permittivity and Born charges with their ground state (20 atoms, 216 k-points, 864-point k-mesh for the field's response in a reduced basis): 8.5 min on 16 vCPUs (AMD EPYC)", "notes_on_the_results": {"notes": ["The crystal was first relaxed again in that method, from 25.09 to 24.26 Å³ per atom. That method has no dispersion forces, so the low modes that move whole layers, chains or molecules are unsure."]}}], "meta-GGAs": [{"method": "r²SCAN+rVV10", "program": "dft", "structure_from": "r²SCAN+rVV10", "calculation": "harmonic phonons", "qualified_as": {"heat capacity": "harmonic, at constant volume, at 298 K", "standard entropy": "harmonic, at 298 K"}, "values": {"heat capacity": 23.5, "standard entropy": 38.0}, "minus_measured": {"heat capacity": -0.9, "standard entropy": -2.1}, "vCPU_hours": 140, "longest_run": "r²SCAN+rVV10 single point (160 atoms, 9 k-points): 34 min on 16 vCPUs (AMD EPYC)"}, {"method": "r²SCAN+rVV10, quasi-harmonic to first order, at constant pressure, with the electrons' part, if any, at 300 K", "program": "The DFT code; the learned potential PET-OMAD; the learned potential PET-MAD; the learned potential PET-OMat", "structure_from": "r²SCAN+rVV10", "calculation": "quasi-harmonic phonons", "notes": ["Learned potentials only chose its wavevectors and screened its stability."], "values": {"heat capacity": 23.7}, "minus_measured": {"heat capacity": -0.7}, "vCPU_hours": 408, "longest_run": "r²SCAN+rVV10 single point (120 atoms, 12 k-points): 34 min on 16 vCPUs (Intel Xeon)", "notes_on_the_results": {"notes": ["In DFT the crystal is stable at the wavevectors that were calculated, at the volume that it has at rest. It is stable throughout the zone in the learned potential PET-OMAD, on a structure that the potential relaxed and DFT didn't. But in the learned potentials PET-MAD and PET-OMat, which relax the structure in place of DFT, the crystal has imaginary modes of 13i and 13i cm⁻¹ at rest or under a slight strain."]}}]}, "without_a_value": [{"methods": ["quasi-harmonic phonons (functional: PBEsol)"], "why": "Our set-up doesn't run it: A crystal of layers, chains or molecules needs r2SCAN for its expansion, since that comes with the dispersion that holds them together."}, {"methods": ["quasi-harmonic phonons in a learned potential (potential: PET-MAD)", "quasi-harmonic phonons in a learned potential (potential: PET-OMAD)", "quasi-harmonic phonons in a learned potential (potential: PET-OMat)"], "why": "Our set-up doesn't run it: These potentials have no dispersion, so they give no expansion for a crystal of layers, chains or molecules."}, {"methods": ["harmonic phonons in a learned potential (potential: PET-OMat)"], "why": "It ran, and gave no value of this that we count. Its report says: PET-OMat learned no dispersion forces, so the low modes that move whole layers, chains or molecules are unsure."}]}